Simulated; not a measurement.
{"formula": "Cr", "space_group": "Im-3m", "property": "heat capacity and entropy", "units": {"heat capacity": "J/(K·mol of atoms)", "standard entropy": "J/(K·mol of atoms)"}, "notes": ["A measured heat capacity is at constant pressure, and so tends to lie above one at constant volume. It also includes any share of the spins and of the conduction electrons.", "A measured entropy includes any share of the spins and of the conduction electrons, and what expansion adds, which a value at a fixed volume leaves out.", "The starting structure is a measured one from the Crystallography Open Database, with 1 atom in the primitive cell.", "Each ground state has the lowest of a few collinear magnetic orders, which needn't be the real crystal's.", "A method without structure_from relaxed the crystal itself. Its time sums all of its runs on this crystal, with any search of magnetic orders. A method with structure_from starts from that ground state, whose runs its time leaves out, and so does one with relaxed_again_from, which then relaxes the crystal by its own method. Runs on elements and free atoms, which many crystals share, are mostly left out too. Machines differ, so like runs' times can differ severalfold. K-points are counted before symmetry."], "measured": [{"quantity": "heat capacity", "value": 23.4, "conditions": "at 298 K, from a thermochemical table", "source": "quoted by the CRC Handbook of Chemistry and Physics, 2000"}, {"quantity": "standard entropy", "value": 23.8, "conditions": "at 298 K, from a thermochemical table", "source": "quoted by the CRC Handbook of Chemistry and Physics, 2000"}], "calculated": {"learned potentials": [{"method": "PET-OMat, quasi-harmonic to first order, at constant pressure, on a structure that the potential relaxed and DFT didn't, at 300 K", "program": "the learned potential PET-OMat", "relaxed_again_from": "r²SCAN", "calculation": "quasi-harmonic phonons in a learned potential", "values": {"heat capacity": 22.2}, "minus_measured": {"heat capacity": -1.2}, "vCPU_hours": 0.037, "longest_run": "The learned potential PET-OMat, relaxation, and quasi-harmonic phonons in supercells (1-atom unit cell): 22 s on 4 vCPUs (AMD EPYC)"}], "meta-GGAs": [{"method": "r²SCAN, quasi-harmonic to first order, at constant pressure, with the electrons' part, if any, at 300 K", "program": "The DFT code; the learned potential PET-OMat", "structure_from": "r²SCAN", "calculation": "quasi-harmonic phonons", "magnetic_order_of_its_ground_state": "antiferromagnetic", "notes": ["Learned potentials only chose its wavevectors and screened its stability."], "values": {"heat capacity": 22.8}, "minus_measured": {"heat capacity": -0.6}, "vCPU_hours": 8.2, "longest_run": "r²SCAN single point (4 atoms, 8×8×8 k-mesh, spin-polarised): 1.9 min on 4 vCPUs (Intel Xeon)"}]}, "without_a_value": [{"methods": ["quasi-harmonic phonons (functional: PBEsol), on r²SCAN"], "why": "It ran, and gave no value of this that we count. Its report says: The expansion isn't settled, since that state's volume is 14% smaller than the ground state's, so its expansion would be another crystal's."}, {"methods": ["quasi-harmonic phonons in a learned potential (potential: PET-MAD), on r²SCAN"], "why": "Our set-up doesn't run it: PET-MAD learned from calculations without spin."}, {"methods": ["quasi-harmonic phonons in a learned potential (potential: PET-OMAD), on r²SCAN"], "why": "Our set-up doesn't run it: PET-OMAD learned from calculations without spin."}]}